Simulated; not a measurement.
{"formula": "CePO4", "space_group": "P2_1/c", "property": "thermal expansion", "units": {"mean linear thermal expansion": "10⁻⁶/K"}, "notes": ["The starting structure is a measured one from the Crystallography Open Database, with 24 atoms in the primitive cell.", "The ground states with a U are in r²SCAN+U (U = 1 eV on Ce).", "Each ground state has the lowest of a few collinear magnetic orders, which needn't be the real crystal's.", "A method without structure_from relaxed the crystal itself. Its time sums all of its runs on this crystal, with any search of magnetic orders. A method with structure_from starts from that ground state, whose runs its time leaves out, and so does one with relaxed_again_from, which then relaxes the crystal by its own method. Runs on elements and free atoms, which many crystals share, are mostly left out too. Machines differ, so like runs' times can differ severalfold. K-points are counted before symmetry."], "measured": [{"quantity": "mean linear thermal expansion", "value": 9.9, "conditions": "from 293 to 1,273 K", "source": "quoted by Chong et al., RSC Advances, 2024"}], "calculated": {"learned potentials": [{"method": "PET-OMat, quasi-harmonic to first order, on a structure that the potential relaxed and DFT didn't", "program": "the learned potential PET-OMat", "relaxed_again_from": "r²SCAN+U", "calculation": "quasi-harmonic phonons in a learned potential", "qualified_as": {"mean linear thermal expansion": "a mean over directions"}, "notes": ["This first-order formula was chosen here over the full quasi-harmonic one because it matched measured expansions better, and this crystal may have been among those compared."], "values": {"mean linear thermal expansion": 10.8}, "minus_measured": {"mean linear thermal expansion": 0.9}, "vCPU_hours": 0.16, "longest_run": "The learned potential PET-OMat, relaxation, and quasi-harmonic phonons in supercells (24-atom unit cell): 2.2 min on 4 vCPUs (AMD EPYC)"}], "functionals with a Hubbard U": [{"method": "r²SCAN+U, quasi-harmonic to first order", "program": "The DFT code; the learned potential PET-OMat", "structure_from": "r²SCAN+U", "calculation": "quasi-harmonic phonons", "magnetic_order_of_its_ground_state": "ferromagnetic, undecided", "qualified_as": {"mean linear thermal expansion": "a mean over directions"}, "notes": ["Learned potentials only chose its wavevectors and screened its stability.", "This first-order formula was chosen here over the full quasi-harmonic one because it matched measured expansions better, and this crystal may have been among those compared."], "values": {"mean linear thermal expansion": 8.74}, "minus_measured": {"mean linear thermal expansion": -1.16}, "vCPU_hours": 414, "longest_run": "r²SCAN+U single point (48 atoms, 48 k-points, spin-polarised): 19 min on 16 vCPUs (Intel Xeon)"}]}, "without_a_value": [{"methods": ["quasi-harmonic phonons (functional: PBEsol)"], "why": "It ran, and gave no value of this that we count. Its report says: The expansion isn't settled, since in at least one of its runs a moment ended 1.9 μB from its value in the relaxed crystal, because either the moments are delicate or that run settled in another magnetic state."}, {"methods": ["quasi-harmonic phonons in a learned potential (potential: PET-MAD)"]}, {"methods": ["quasi-harmonic phonons in a learned potential (potential: PET-OMAD)"]}]}